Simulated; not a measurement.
{"formula": "AgCl", "space_group": "Fm-3m", "property": "thermal expansion", "units": {"linear thermal expansion": "10⁻⁶/K"}, "notes": ["The starting structure is a measured one from the Crystallography Open Database, with 2 atoms in the primitive cell.", "A method without structure_from relaxed the crystal itself. Its time sums all of its runs on this crystal, with any search of magnetic orders. A method with structure_from starts from that ground state, whose runs its time leaves out, and so does one with relaxed_again_from, which then relaxes the crystal by its own method. Runs on elements and free atoms, which many crystals share, are mostly left out too. Machines differ, so like runs' times can differ severalfold. K-points are counted before symmetry."], "measured": [{"quantity": "linear thermal expansion", "value": 32.9, "conditions": "at room temperature", "source": "quoted by Schick et al., arXiv:1701.03966, 2017"}], "calculated": {"learned potentials": [{"method": "PET-OMAD, quasi-harmonic to first order, on a structure that the potential relaxed and DFT didn't, at 300 K", "program": "the learned potential PET-OMAD", "relaxed_again_from": "r²SCAN", "calculation": "quasi-harmonic phonons in a learned potential", "notes": ["This first-order formula was chosen here over the full quasi-harmonic one because it matched measured expansions better, and this crystal may have been among those compared."], "values": {"linear thermal expansion": 23.7}, "minus_measured": {"linear thermal expansion": -9.2}, "vCPU_hours": 0.037, "longest_run": "The learned potential PET-OMAD, relaxation, and quasi-harmonic phonons in supercells (2-atom unit cell): 21 s on 4 vCPUs (AMD EPYC)"}], "meta-GGAs": [{"method": "r²SCAN, quasi-harmonic to first order, at 300 K", "program": "The DFT code; the learned potential PET-OMAD; the learned potential PET-MAD; the learned potential PET-OMat", "structure_from": "r²SCAN", "calculation": "quasi-harmonic phonons", "notes": ["Learned potentials only chose its wavevectors and screened its stability.", "This first-order formula was chosen here over the full quasi-harmonic one because it matched measured expansions better, and this crystal may have been among those compared."], "values": {"linear thermal expansion": 27.9}, "minus_measured": {"linear thermal expansion": -5.0}, "vCPU_hours": 2.9, "longest_run": "r²SCAN single point (12 atoms, 96 k-points): 2.9 min on 4 vCPUs (Intel Xeon)"}]}, "without_a_value": [{"methods": ["quasi-harmonic phonons (functional: PBEsol), on r²SCAN", "quasi-harmonic phonons in a learned potential (potential: PET-MAD), on r²SCAN", "quasi-harmonic phonons in a learned potential (potential: PET-OMat), on r²SCAN"], "why": "It ran, and gave no value of this that we count. Its report says: The expansion isn't settled, since some modes change so steeply with strain that the approximation fails by 300 K, as it does near a soft mode or in a very anharmonic crystal."}]}